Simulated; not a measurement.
{"formula": "UAs2", "space_group": "P4/nmm", "property": "magnetic order and moments", "units": {"spin moment of U": "μB"}, "notes": ["A real order can be non-collinear, or repeat over a longer distance than any of the few arrangements that are calculated.", "An ordered moment that is measured by neutrons includes the orbital part, and in an antiferromagnet is lowered by zero-point fluctuations of the spins, while a calculated one is the spin within a sphere.", "An atom's calculated moment is the spin within a sphere whose radius is about 0.4 of its shortest bond. That isn't what is measured: in an ionic crystal it leaves out part of the ion's spin, a tenth in one test. So no difference from a measured moment is worked out.", "A calculated order is given here only by its sort, so an antiferromagnetic one may have another pattern than the measured one.", "The measured volume is a single paper's, mostly at room temperature, and other papers' can differ from it by 1 or 2%.", "A ground state's magnetic order is among collinear orders.", "A ground state's spin moment of U is of the spin within an atomic sphere.", "A hybrid's magnetic order is among a few collinear orders from r²SCAN's search.", "The starting structure is a measured one from the Crystallography Open Database, with 6 atoms in the primitive cell.", "Each ground state has the lowest of a few collinear magnetic orders, which needn't be the real crystal's.", "A method without structure_from relaxed the crystal itself. Its time sums all of its runs on this crystal, with any search of magnetic orders. A method with structure_from starts from that ground state, whose runs its time leaves out, and so does one with relaxed_again_from, which then relaxes the crystal by its own method. Runs on elements and free atoms, which many crystals share, are mostly left out too. Machines differ, so like runs' times can differ severalfold. K-points are counted before symmetry."], "measured": [{"quantity": "magnetic order", "value": "antiferromagnetic", "conditions": "in ferromagnetic layers stacked up-up-down-down along c, by neutron diffraction", "source": "Olès, Journal de Physique, 1965"}, {"quantity": "ordered moment of U", "value": 1.61, "conditions": "give or take 0.11, by neutron diffraction", "source": "Olès, Journal de Physique, 1965", "remark": "In U the orbital moment opposes the spin and is often the larger, so the measured moment can't be compared with a calculated spin, and any nearness of the two is chance."}], "calculated": {"the local density approximation": [{"method": "LDA", "program": "our DFT code", "values": {"magnetic order": "antiferromagnetic", "spin moment of U": 1.18}, "volume_above_measured_percent": -6.6, "vCPU_hours": 0.61, "longest_run": "Our DFT code, LDA single point (12 atoms, 392 k-points, spin-polarised): 1.7 min on 4 vCPUs (AMD EPYC)"}], "GGAs": [{"method": "AM05", "program": "VASP 6.6.1", "values": {"magnetic order": "antiferromagnetic", "spin moment of U": 1.24}, "volume_above_measured_percent": -5.4}, {"method": "BLYP", "program": "our DFT code", "values": {"magnetic order": "antiferromagnetic", "spin moment of U": 1.73}, "volume_above_measured_percent": 9.5, "vCPU_hours": 2.7, "longest_run": "Our DFT code, BLYP single point (24 atoms, 90 k-points, spin-polarised, light settings): 2.4 min on 16 vCPUs (Intel Xeon)"}, {"method": "PBE", "program": "VASP 6.6.1", "qualified_as": {"magnetic order": "undecided"}, "values": {"magnetic order": "antiferromagnetic", "spin moment of U": 1.46}, "volume_above_measured_percent": 0.1}, {"method": "PBE", "program": "our DFT code", "values": {"magnetic order": "antiferromagnetic", "spin moment of U": 1.48}, "volume_above_measured_percent": 0.2, "vCPU_hours": 0.84, "longest_run": "Our DFT code, PBE relaxation (6 atoms, 648 k-points, spin-polarised, 5 steps): 45 s on 16 vCPUs (Intel Xeon)"}, {"method": "PBEsol", "program": "our DFT code", "values": {"magnetic order": "antiferromagnetic", "spin moment of U": 1.3}, "volume_above_measured_percent": -4.5, "vCPU_hours": 0.9, "longest_run": "Our DFT code, PBEsol relaxation (12 atoms, 392 k-points, spin-polarised, 5 steps): 46 s on 16 vCPUs (AMD EPYC)"}, {"method": "PBEsol", "program": "VASP 6.6.1", "values": {"magnetic order": "antiferromagnetic", "spin moment of U": 1.28}, "volume_above_measured_percent": -4.7}, {"method": "revPBE", "program": "our DFT code", "values": {"magnetic order": "antiferromagnetic", "spin moment of U": 1.54}, "volume_above_measured_percent": 1.9, "vCPU_hours": 1.5, "longest_run": "Our DFT code, revPBE relaxation (12 atoms, 160 k-points, spin-polarised, 6 steps): 1.8 min on 16 vCPUs (AMD EPYC)"}, {"method": "RPBE", "program": "our DFT code", "values": {"magnetic order": "antiferromagnetic", "spin moment of U": 1.56}, "volume_above_measured_percent": 2.6, "vCPU_hours": 1.4, "longest_run": "Our DFT code, RPBE relaxation (12 atoms, 160 k-points, spin-polarised, 5 steps): 92 s on 16 vCPUs (Intel Xeon)"}], "GGAs with dispersion forces": [{"method": "BEEF-vdW", "program": "VASP 6.6.1", "values": {"magnetic order": "antiferromagnetic", "spin moment of U": 1.9}, "volume_above_measured_percent": 4.5}, {"method": "optB86b-vdW", "program": "VASP 6.6.1", "qualified_as": {"magnetic order": "undecided"}, "values": {"magnetic order": "antiferromagnetic", "spin moment of U": 1.46}, "volume_above_measured_percent": -1.6}, {"method": "optB88-vdW", "program": "VASP 6.6.1", "qualified_as": {"magnetic order": "undecided"}, "values": {"magnetic order": "antiferromagnetic", "spin moment of U": 1.57}, "volume_above_measured_percent": 1.4}, {"method": "PBE+D3", "program": "our DFT code", "qualified_as": {"magnetic order": "undecided"}, "values": {"magnetic order": "antiferromagnetic", "spin moment of U": 1.36}, "volume_above_measured_percent": -3.9, "vCPU_hours": 1.5, "longest_run": "Our DFT code, PBE+D3 relaxation (12 atoms, 160 k-points, spin-polarised, 6 steps): 89 s on 16 vCPUs (Intel Xeon)"}, {"method": "rev-vdW-DF2", "program": "VASP 6.6.1", "qualified_as": {"magnetic order": "undecided"}, "values": {"magnetic order": "antiferromagnetic", "spin moment of U": 1.48}, "volume_above_measured_percent": -1.0}, {"method": "revPBE+D3", "program": "our DFT code", "qualified_as": {"magnetic order": "undecided"}, "values": {"magnetic order": "antiferromagnetic", "spin moment of U": 1.32}, "volume_above_measured_percent": -5.9, "vCPU_hours": 2.2, "longest_run": "Our DFT code, revPBE+D3 relaxation (12 atoms, 160 k-points, spin-polarised, 6 steps): 2.8 min on 16 vCPUs (Intel Xeon)"}, {"method": "rVV10", "program": "VASP 6.6.1", "values": {"magnetic order": "antiferromagnetic", "spin moment of U": 1.67}, "volume_above_measured_percent": 5.9}, {"method": "vdW-DF-cx", "program": "VASP 6.6.1", "values": {"magnetic order": "antiferromagnetic", "spin moment of U": 1.4}, "volume_above_measured_percent": -3.4}, {"method": "vdW-DF2", "program": "VASP 6.6.1", "values": {"magnetic order": "antiferromagnetic", "spin moment of U": 2.02}, "volume_above_measured_percent": 16.6}, {"method": "vdW-DF3-opt2", "program": "VASP 6.6.1", "qualified_as": {"magnetic order": "undecided"}, "values": {"magnetic order": "antiferromagnetic", "spin moment of U": 1.47}, "volume_above_measured_percent": -1.4}], "meta-GGAs": [{"method": "LAK", "program": "VASP 6.6.1", "values": {"magnetic order": "antiferromagnetic", "spin moment of U": 2.13}, "volume_above_measured_percent": 10.1}, {"method": "MS2", "program": "VASP 6.6.1", "qualified_as": {"magnetic order": "undecided"}, "notes": ["In our tests on magnetic metals, MS2's runs in VASP on one structure settled in states up to 0.17 eV per atom apart."], "caution": "Some of these results are doubtful; see the notes after them.", "values": {"magnetic order": "ferromagnetic", "spin moment of U": 1.51}, "volume_above_measured_percent": -3.0, "notes_on_the_results": {"notes": ["Another order, which lay 1.5 meV per U above parallel spins in the rougher runs, has no final run on this state's structure. So their lead may be smaller, and none is counted."]}}, {"method": "r²SCAN", "program": "our DFT code", "values": {"magnetic order": "antiferromagnetic", "spin moment of U": 1.91}, "volume_above_measured_percent": 3.6, "vCPU_hours": 14, "longest_run": "Our DFT code, r²SCAN relaxation (12 atoms, 168 k-points, spin-polarised, 12 steps): 26 min on 16 vCPUs (AMD EPYC)"}, {"method": "r²SCAN", "program": "VASP 6.6.1", "values": {"magnetic order": "antiferromagnetic", "spin moment of U": 1.89}, "volume_above_measured_percent": 3.2}, {"method": "r²SCAN+D3", "program": "our DFT code", "values": {"magnetic order": "antiferromagnetic", "spin moment of U": 1.86}, "volume_above_measured_percent": 1.4, "vCPU_hours": 9.6, "longest_run": "Our DFT code, r²SCAN+D3 relaxation (12 atoms, 168 k-points, spin-polarised, 10 steps): 8.2 min on 16 vCPUs (Intel Xeon)"}, {"method": "r²SCAN+D4", "program": "our DFT code", "values": {"magnetic order": "antiferromagnetic", "spin moment of U": 1.88}, "volume_above_measured_percent": 2.2, "vCPU_hours": 7.2, "longest_run": "Our DFT code, r²SCAN+D4 relaxation (12 atoms, 168 k-points, spin-polarised, 8 steps): 7.5 min on 16 vCPUs (Intel Xeon)"}, {"method": "r²SCAN+rVV10", "program": "our DFT code", "values": {"magnetic order": "antiferromagnetic", "spin moment of U": 1.87}, "volume_above_measured_percent": 2.0, "vCPU_hours": 13, "longest_run": "Our DFT code, r²SCAN+rVV10 relaxation (12 atoms, 168 k-points, spin-polarised, 10 steps): 15 min on 16 vCPUs (Intel Xeon)"}, {"method": "SCAN", "program": "VASP 6.6.1", "notes": ["In our first four compounds of uranium, SCAN in VASP lay unusually far from r²SCAN, by 0.6 to 0.9 eV per U and 3 to 5% in volume. We haven't checked whether that comes from the functional or from its PAW file, which was made for PBE."], "values": {"magnetic order": "antiferromagnetic", "spin moment of U": 1.66}, "volume_above_measured_percent": -2.4}], "hybrid functionals": [{"method": "B3LYP", "program": "our DFT code", "qualified_as": {"magnetic order": "its energy against the other sort of order wasn't established"}, "values": {"magnetic order": "antiferromagnetic", "spin moment of U": 2.04}, "volume_above_measured_percent": 12.3, "vCPU_hours": 136, "longest_run": "Our DFT code, B3LYP relaxation (12 atoms, 64 k-points, spin-polarised, 11 steps): 4.2 h on 16 vCPUs (AMD EPYC)"}, {"method": "HSE06", "program": "our DFT code", "qualified_as": {"magnetic order": "its energy against the other sort of order wasn't established"}, "values": {"magnetic order": "antiferromagnetic", "spin moment of U": 1.94}, "volume_above_measured_percent": 4.1, "vCPU_hours": 80, "longest_run": "Our DFT code, HSE06 relaxation (12 atoms, 64 k-points, spin-polarised, 7 steps): 1.9 h on 16 vCPUs (Intel Xeon)"}, {"method": "HSE06+D3", "program": "our DFT code", "qualified_as": {"magnetic order": "undecided"}, "values": {"magnetic order": "antiferromagnetic", "spin moment of U": 1.87}, "volume_above_measured_percent": -1.6, "vCPU_hours": 141, "longest_run": "Our DFT code, HSE06+D3 relaxation (12 atoms, 64 k-points, spin-polarised, 9 steps): 4.4 h on 16 vCPUs (Intel Xeon)"}, {"method": "HSEsol", "program": "our DFT code", "qualified_as": {"magnetic order": "its energy against the other sort of order wasn't established"}, "values": {"magnetic order": "antiferromagnetic", "spin moment of U": 1.9}, "volume_above_measured_percent": 0.9, "vCPU_hours": 77, "longest_run": "Our DFT code, HSEsol relaxation (12 atoms, 64 k-points, spin-polarised, 8 steps): 98 min on 16 vCPUs (AMD EPYC)"}, {"method": "PBE0", "program": "our DFT code", "qualified_as": {"magnetic order": "its energy against the other sort of order wasn't established"}, "values": {"magnetic order": "antiferromagnetic", "spin moment of U": 1.94}, "volume_above_measured_percent": 4.2, "vCPU_hours": 82, "longest_run": "Our DFT code, PBE0 relaxation (12 atoms, 64 k-points, spin-polarised, 6 steps): 96 min on 16 vCPUs (AMD EPYC)"}, {"method": "r²SCAN0", "program": "our DFT code", "qualified_as": {"magnetic order": "its energy against the other sort of order wasn't established"}, "values": {"magnetic order": "antiferromagnetic", "spin moment of U": 2.02}, "volume_above_measured_percent": 6.3, "vCPU_hours": 121, "longest_run": "Our DFT code, r²SCAN0 relaxation (12 atoms, 64 k-points, spin-polarised, 10 steps): 4.3 h on 16 vCPUs (AMD EPYC)"}, {"method": "r²SCANh", "program": "our DFT code", "qualified_as": {"magnetic order": "its energy against the other sort of order wasn't established"}, "values": {"magnetic order": "antiferromagnetic", "spin moment of U": 2.03}, "volume_above_measured_percent": 5.6, "vCPU_hours": 64, "longest_run": "Our DFT code, r²SCANh relaxation (12 atoms, 64 k-points, spin-polarised, 7 steps): 88 min on 16 vCPUs (Intel Xeon)"}]}, "without_a_value": [{"methods": ["r²SCAN in ABINIT"], "why": "Our set-up doesn't run it."}, {"methods": ["revTPSS in VASP"], "why": "It gave no result. It was stopped before it finished."}, {"methods": ["r²SCAN-L in VASP"], "why": "It gave no result. The electrons did not reach self-consistency."}, {"methods": ["OFR2 in VASP"], "why": "It gave no result. The electrons settled in another state when the bands were calculated."}], "notes_on_the_results": {"notes_on_several_methods": [{"methods": "all", "note": "The real moments on uranium, and their order, may be quite different, and in many such metals they vanish."}, {"methods": ["LAK", "B3LYP", "HSE06", "PBE0", "r²SCAN0", "r²SCANh"], "note": "Its relaxed structure has space group P2_1/m."}]}}